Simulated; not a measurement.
{"formula": "YbIn3", "space_group": "Pm-3m", "property": "cell", "units": {"volume": "Å³ per atom", "a": "Å"}, "notes": ["The measured volume is a single paper's, mostly at room temperature, and other papers' can differ from it by 1 or 2%.", "A calculated cell leaves out zero-point and thermal expansion, unless its method names them.", "The starting structure is a measured one from the Crystallography Open Database, with 4 atoms in the primitive cell.", "A method without structure_from relaxed the crystal itself. Its time sums all of its runs on this crystal, with any search of magnetic orders. A method with structure_from starts from that ground state, whose runs its time leaves out, and so does one with relaxed_again_from, which then relaxes the crystal by its own method. Runs on elements and free atoms, which many crystals share, are mostly left out too. Machines differ, so like runs' times can differ severalfold. K-points are counted before symmetry."], "measured": [{"quantity": "volume", "value": 24.51, "conditions": "at an unlisted temperature", "source": "Buschow et al., Journal of Chemical Physics 50, 137, 1969; COD 1537967"}, {"quantity": "a", "value": 4.611, "conditions": "at an unlisted temperature", "source": "Buschow et al., Journal of Chemical Physics 50, 137, 1969; COD 1537967"}], "calculated": {"the local density approximation": [{"method": "LDA", "program": "our DFT code", "values": {"volume": 22.62, "a": 4.49}, "minus_measured": {"volume": -1.89, "a": -0.121}, "volume_above_measured_percent": -7.7, "vCPU_hours": 0.1, "longest_run": "Our DFT code, LDA single point (8 atoms, 250 k-points, spin-polarised, light settings): 39 s on 4 vCPUs (Intel Xeon)"}], "GGAs": [{"method": "AM05", "program": "VASP 6.6.1", "values": {"volume": 23.67, "a": 4.558}, "minus_measured": {"volume": -0.84, "a": -0.053}, "volume_above_measured_percent": -3.4}, {"method": "BLYP", "program": "our DFT code", "values": {"volume": 27.95, "a": 4.817}, "minus_measured": {"volume": 3.44, "a": 0.206}, "volume_above_measured_percent": 14.0, "vCPU_hours": 0.11, "longest_run": "Our DFT code, BLYP single point (8 atoms, 250 k-points, spin-polarised, light settings): 27 s on 4 vCPUs (Intel Xeon)"}, {"method": "PBE", "program": "our DFT code", "values": {"volume": 25.43, "a": 4.668}, "minus_measured": {"volume": 0.92, "a": 0.057}, "volume_above_measured_percent": 3.8, "vCPU_hours": 0.094, "longest_run": "Our DFT code, PBE single point (8 atoms, 250 k-points, spin-polarised, light settings): 28 s on 4 vCPUs (AMD EPYC)"}, {"method": "PBEsol", "program": "our DFT code", "notes": ["PBEsol puts Yb's filled 4f levels too high, which narrows the gap of a compound of divalent Yb or closes it, and its volume can be 10% too small."], "values": {"volume": 23.65, "a": 4.557}, "minus_measured": {"volume": -0.86, "a": -0.054}, "volume_above_measured_percent": -3.5, "vCPU_hours": 0.12, "longest_run": "Our DFT code, PBEsol single point (8 atoms, 250 k-points, spin-polarised, light settings): 47 s on 4 vCPUs (Intel Xeon)"}, {"method": "revPBE", "program": "our DFT code", "values": {"volume": 26.34, "a": 4.723}, "minus_measured": {"volume": 1.83, "a": 0.112}, "volume_above_measured_percent": 7.5, "vCPU_hours": 0.092, "longest_run": "Our DFT code, revPBE single point (8 atoms, 250 k-points, spin-polarised, light settings): 22 s on 4 vCPUs (AMD EPYC)"}, {"method": "RPBE", "program": "our DFT code", "values": {"volume": 26.71, "a": 4.745}, "minus_measured": {"volume": 2.2, "a": 0.134}, "volume_above_measured_percent": 9.0, "vCPU_hours": 0.1, "longest_run": "Our DFT code, RPBE single point (8 atoms, 250 k-points, spin-polarised, light settings): 27 s on 4 vCPUs (AMD EPYC)"}], "GGAs with dispersion forces": [{"method": "BEEF-vdW", "program": "VASP 6.6.1", "values": {"volume": 26.25, "a": 4.717}, "minus_measured": {"volume": 1.74, "a": 0.106}, "volume_above_measured_percent": 7.1}, {"method": "optB86b-vdW", "program": "VASP 6.6.1", "values": {"volume": 24.35, "a": 4.601}, "minus_measured": {"volume": -0.16, "a": -0.01}, "volume_above_measured_percent": -0.7}, {"method": "optB88-vdW", "program": "VASP 6.6.1", "values": {"volume": 25.1, "a": 4.648}, "minus_measured": {"volume": 0.59, "a": 0.037}, "volume_above_measured_percent": 2.4}, {"method": "PBE+D3", "program": "our DFT code", "values": {"volume": 24.03, "a": 4.581}, "minus_measured": {"volume": -0.48, "a": -0.03}, "volume_above_measured_percent": -2.0, "vCPU_hours": 0.1, "longest_run": "Our DFT code, PBE+D3 single point (8 atoms, 250 k-points, spin-polarised, light settings): 23 s on 4 vCPUs (AMD EPYC)"}, {"method": "rev-vdW-DF2", "program": "VASP 6.6.1", "values": {"volume": 24.55, "a": 4.613}, "minus_measured": {"volume": 0.04, "a": 0.002}, "volume_above_measured_percent": 0.2}, {"method": "revPBE+D3", "program": "our DFT code", "values": {"volume": 23.75, "a": 4.563}, "minus_measured": {"volume": -0.76, "a": -0.048}, "volume_above_measured_percent": -3.1, "vCPU_hours": 0.086, "longest_run": "Our DFT code, revPBE+D3 single point (8 atoms, 250 k-points, spin-polarised, light settings): 19 s on 4 vCPUs (AMD EPYC)"}, {"method": "rVV10", "program": "VASP 6.6.1", "values": {"volume": 25.64, "a": 4.681}, "minus_measured": {"volume": 1.13, "a": 0.07}, "volume_above_measured_percent": 4.6}, {"method": "vdW-DF-cx", "program": "VASP 6.6.1", "values": {"volume": 23.8, "a": 4.566}, "minus_measured": {"volume": -0.71, "a": -0.045}, "volume_above_measured_percent": -2.9}, {"method": "vdW-DF2", "program": "VASP 6.6.1", "values": {"volume": 29.08, "a": 4.882}, "minus_measured": {"volume": 4.57, "a": 0.271}, "volume_above_measured_percent": 18.7}, {"method": "vdW-DF3-opt2", "program": "VASP 6.6.1", "values": {"volume": 24.37, "a": 4.602}, "minus_measured": {"volume": -0.14, "a": -0.009}, "volume_above_measured_percent": -0.6}], "meta-GGAs": [{"method": "LAK", "program": "VASP 6.6.1", "values": {"volume": 25.98, "a": 4.701}, "minus_measured": {"volume": 1.47, "a": 0.09}, "volume_above_measured_percent": 6.0}, {"method": "MS2", "program": "VASP 6.6.1", "values": {"volume": 23.71, "a": 4.56}, "minus_measured": {"volume": -0.8, "a": -0.051}, "volume_above_measured_percent": -3.3}, {"method": "revTPSS", "program": "VASP 6.6.1", "values": {"volume": 23.31, "a": 4.535}, "minus_measured": {"volume": -1.2, "a": -0.076}, "volume_above_measured_percent": -4.9}, {"method": "r²SCAN", "program": "our DFT code", "values": {"volume": 24.42, "a": 4.605}, "minus_measured": {"volume": -0.09, "a": -0.006}, "volume_above_measured_percent": -0.4, "vCPU_hours": 0.28, "longest_run": "Our DFT code, r²SCAN single point (8 atoms, 250 k-points, spin-polarised, light settings): 75 s on 4 vCPUs (AMD EPYC)"}, {"method": "r²SCAN", "program": "VASP 6.6.1", "values": {"volume": 24.4, "a": 4.604}, "minus_measured": {"volume": -0.11, "a": -0.007}, "volume_above_measured_percent": -0.5}, {"method": "r²SCAN+D3", "program": "our DFT code", "values": {"volume": 23.84, "a": 4.569}, "minus_measured": {"volume": -0.67, "a": -0.042}, "volume_above_measured_percent": -2.7, "vCPU_hours": 0.19, "longest_run": "Our DFT code, r²SCAN+D3 single point (8 atoms, 250 k-points, spin-polarised, light settings): 40 s on 4 vCPUs (AMD EPYC)"}, {"method": "r²SCAN+D4", "program": "our DFT code", "values": {"volume": 24.09, "a": 4.585}, "minus_measured": {"volume": -0.42, "a": -0.026}, "volume_above_measured_percent": -1.7, "vCPU_hours": 0.18, "longest_run": "Our DFT code, r²SCAN+D4 single point (8 atoms, 250 k-points, spin-polarised, light settings): 43 s on 4 vCPUs (AMD EPYC)"}, {"method": "r²SCAN+rVV10", "program": "our DFT code", "values": {"volume": 23.88, "a": 4.571}, "minus_measured": {"volume": -0.63, "a": -0.04}, "volume_above_measured_percent": -2.6, "vCPU_hours": 0.23, "longest_run": "Our DFT code, r²SCAN+rVV10 single point (8 atoms, 250 k-points, spin-polarised, light settings): 45 s on 4 vCPUs (Intel Xeon)"}, {"method": "SCAN", "program": "VASP 6.6.1", "values": {"volume": 23.89, "a": 4.572}, "minus_measured": {"volume": -0.62, "a": -0.039}, "volume_above_measured_percent": -2.5}], "hybrid functionals": [{"method": "B3LYP", "program": "our DFT code", "values": {"volume": 27.63, "a": 4.799}, "minus_measured": {"volume": 3.12, "a": 0.188}, "volume_above_measured_percent": 12.7, "vCPU_hours": 0.5, "longest_run": "Our DFT code, r²SCAN single point (8 atoms, 250 k-points, spin-polarised, light settings): 75 s on 4 vCPUs (AMD EPYC)"}, {"method": "HSE06", "program": "our DFT code", "values": {"volume": 25.66, "a": 4.682}, "minus_measured": {"volume": 1.15, "a": 0.071}, "volume_above_measured_percent": 4.7, "vCPU_hours": 0.7, "longest_run": "Our DFT code, HSE06 relaxation (4 atoms, 256 k-points, 4 steps): 91 s on 16 vCPUs (Intel Xeon)"}, {"method": "HSE06+D3", "program": "our DFT code", "values": {"volume": 23.43, "a": 4.542}, "minus_measured": {"volume": -1.08, "a": -0.069}, "volume_above_measured_percent": -4.4, "vCPU_hours": 0.41, "longest_run": "Our DFT code, r²SCAN+rVV10 single point (8 atoms, 250 k-points, spin-polarised, light settings): 45 s on 4 vCPUs (Intel Xeon)"}, {"method": "HSEsol", "program": "our DFT code", "values": {"volume": 24.32, "a": 4.599}, "minus_measured": {"volume": -0.19, "a": -0.012}, "volume_above_measured_percent": -0.8, "vCPU_hours": 0.43, "longest_run": "Our DFT code, r²SCAN single point (8 atoms, 250 k-points, spin-polarised, light settings): 75 s on 4 vCPUs (AMD EPYC)"}, {"method": "PBE0", "program": "our DFT code", "values": {"volume": 25.47, "a": 4.67}, "minus_measured": {"volume": 0.96, "a": 0.059}, "volume_above_measured_percent": 3.9, "vCPU_hours": 0.51, "longest_run": "Our DFT code, r²SCAN single point (8 atoms, 250 k-points, spin-polarised, light settings): 75 s on 4 vCPUs (AMD EPYC)"}, {"method": "r²SCAN0", "program": "our DFT code", "values": {"volume": 24.78, "a": 4.628}, "minus_measured": {"volume": 0.27, "a": 0.017}, "volume_above_measured_percent": 1.1, "vCPU_hours": 0.78, "longest_run": "Our DFT code, r²SCAN0 relaxation (4 atoms, 256 k-points, 4 steps): 1.9 min on 16 vCPUs (Intel Xeon)"}, {"method": "r²SCANh", "program": "our DFT code", "values": {"volume": 24.59, "a": 4.616}, "minus_measured": {"volume": 0.08, "a": 0.005}, "volume_above_measured_percent": 0.3, "vCPU_hours": 0.66, "longest_run": "Our DFT code, r²SCANh relaxation (4 atoms, 256 k-points, 3 steps): 85 s on 16 vCPUs (Intel Xeon)"}]}, "without_a_value": [{"methods": ["OFR2 in VASP"], "why": "Our set-up doesn't run it."}]}